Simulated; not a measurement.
{"formula": "CaSiN2", "space_group": "Pbca", "property": "cell", "units": {"volume": "Å³ per atom", "a": "Å", "b": "Å", "c": "Å"}, "notes": ["The measured volume is a single paper's, mostly at room temperature, and other papers' can differ from it by 1 or 2%.", "A calculated cell leaves out zero-point and thermal expansion, unless its method names them.", "The starting structure is a measured one from the Crystallography Open Database, with 64 atoms in the primitive cell.", "A method without structure_from relaxed the crystal itself. Its time sums all of its runs on this crystal, with any search of magnetic orders. A method with structure_from starts from that ground state, whose runs its time leaves out, and so does one with relaxed_again_from, which then relaxes the crystal by its own method. Runs on elements and free atoms, which many crystals share, are mostly left out too. Machines differ, so like runs' times can differ severalfold. K-points are counted before symmetry."], "measured": [{"quantity": "volume", "value": 12.11, "conditions": "at 150 K", "source": "Gál et al., Inorganic Chemistry, 2004; COD 4311197"}, {"quantity": "a", "value": 5.123, "conditions": "at 150 K", "source": "Gál et al., Inorganic Chemistry, 2004; COD 4311197"}, {"quantity": "b", "value": 10.207, "conditions": "at 150 K", "source": "Gál et al., Inorganic Chemistry, 2004; COD 4311197"}, {"quantity": "c", "value": 14.823, "conditions": "at 150 K", "source": "Gál et al., Inorganic Chemistry, 2004; COD 4311197"}], "calculated": {"the local density approximation": [{"method": "LDA", "program": "our DFT code", "values": {"volume": 11.65, "a": 5.053, "b": 10.054, "c": 14.683}, "minus_measured": {"volume": -0.46, "a": -0.07, "b": -0.153, "c": -0.14}, "volume_above_measured_percent": -3.8, "vCPU_hours": 0.5, "longest_run": "Our DFT code, LDA single point (64 atoms, 60 k-points): 30 s on 16 vCPUs (AMD EPYC)"}], "GGAs": [{"method": "AM05", "program": "VASP 6.6.1", "values": {"volume": 12.02, "a": 5.115, "b": 10.177, "c": 14.784}, "minus_measured": {"volume": -0.09, "a": -0.008, "b": -0.03, "c": -0.039}, "volume_above_measured_percent": -0.7}, {"method": "BLYP", "program": "our DFT code", "values": {"volume": 12.65, "a": 5.229, "b": 10.397, "c": 14.886}, "minus_measured": {"volume": 0.54, "a": 0.106, "b": 0.19, "c": 0.063}, "volume_above_measured_percent": 4.4, "vCPU_hours": 0.65, "longest_run": "Our DFT code, BLYP relaxation (64 atoms, 16 k-points, 6 steps): 47 s on 16 vCPUs (Intel Xeon)"}, {"method": "PBE", "program": "VASP 6.6.1", "values": {"volume": 12.32, "a": 5.164, "b": 10.275, "c": 14.858}, "minus_measured": {"volume": 0.21, "a": 0.041, "b": 0.068, "c": 0.035}, "volume_above_measured_percent": 1.7}, {"method": "PBE", "program": "our DFT code", "values": {"volume": 12.33, "a": 5.166, "b": 10.28, "c": 14.865}, "minus_measured": {"volume": 0.22, "a": 0.043, "b": 0.073, "c": 0.042}, "volume_above_measured_percent": 1.8, "vCPU_hours": 0.47, "longest_run": "Our DFT code, PBE single point with band energies (64 atoms, 16 k-points, bands at 36 k-points): 27 s on 16 vCPUs (AMD EPYC)"}, {"method": "PBEsol", "program": "our DFT code", "values": {"volume": 11.99, "a": 5.106, "b": 10.161, "c": 14.79}, "minus_measured": {"volume": -0.12, "a": -0.017, "b": -0.046, "c": -0.033}, "volume_above_measured_percent": -1.0, "vCPU_hours": 0.51, "longest_run": "Our DFT code, PBEsol single point with band energies (64 atoms, 16 k-points, bands at 36 k-points): 40 s on 16 vCPUs (AMD EPYC)"}, {"method": "PBEsol", "program": "VASP 6.6.1", "values": {"volume": 11.99, "a": 5.105, "b": 10.159, "c": 14.793}, "minus_measured": {"volume": -0.12, "a": -0.018, "b": -0.048, "c": -0.03}, "volume_above_measured_percent": -1.0}, {"method": "revPBE", "program": "our DFT code", "values": {"volume": 12.57, "a": 5.205, "b": 10.357, "c": 14.92}, "minus_measured": {"volume": 0.46, "a": 0.082, "b": 0.15, "c": 0.097}, "volume_above_measured_percent": 3.8, "vCPU_hours": 0.69, "longest_run": "Our DFT code, revPBE single point (64 atoms, 16 k-points, spin-polarised): 49 s on 16 vCPUs (AMD EPYC)"}, {"method": "RPBE", "program": "our DFT code", "values": {"volume": 12.65, "a": 5.218, "b": 10.383, "c": 14.94}, "minus_measured": {"volume": 0.54, "a": 0.095, "b": 0.176, "c": 0.117}, "volume_above_measured_percent": 4.4, "vCPU_hours": 0.72, "longest_run": "Our DFT code, RPBE single point with band energies (64 atoms, 16 k-points, bands at 37 k-points): 71 s on 16 vCPUs (Intel Xeon)"}], "GGAs with dispersion forces": [{"method": "BEEF-vdW", "program": "VASP 6.6.1", "values": {"volume": 12.34, "a": 5.167, "b": 10.286, "c": 14.857}, "minus_measured": {"volume": 0.23, "a": 0.044, "b": 0.079, "c": 0.034}, "volume_above_measured_percent": 1.9}, {"method": "optB86b-vdW", "program": "VASP 6.6.1", "values": {"volume": 12.08, "a": 5.112, "b": 10.18, "c": 14.86}, "minus_measured": {"volume": -0.03, "a": -0.011, "b": -0.027, "c": 0.037}, "volume_above_measured_percent": -0.2}, {"method": "optB88-vdW", "program": "VASP 6.6.1", "values": {"volume": 12.17, "a": 5.131, "b": 10.213, "c": 14.859}, "minus_measured": {"volume": 0.06, "a": 0.008, "b": 0.006, "c": 0.036}, "volume_above_measured_percent": 0.5}, {"method": "PBE+D3", "program": "our DFT code", "values": {"volume": 11.98, "a": 5.097, "b": 10.15, "c": 14.815}, "minus_measured": {"volume": -0.13, "a": -0.026, "b": -0.057, "c": -0.008}, "volume_above_measured_percent": -1.1, "vCPU_hours": 0.57, "longest_run": "Our DFT code, PBE+D3 single point (64 atoms, 16 k-points, spin-polarised): 34 s on 16 vCPUs (AMD EPYC)"}, {"method": "rev-vdW-DF2", "program": "VASP 6.6.1", "values": {"volume": 12.1, "a": 5.117, "b": 10.187, "c": 14.857}, "minus_measured": {"volume": -0.01, "a": -0.006, "b": -0.02, "c": 0.034}, "volume_above_measured_percent": -0.1}, {"method": "revPBE+D3", "program": "our DFT code", "values": {"volume": 11.86, "a": 5.07, "b": 10.105, "c": 14.82}, "minus_measured": {"volume": -0.25, "a": -0.053, "b": -0.102, "c": -0.003}, "volume_above_measured_percent": -2.0, "vCPU_hours": 0.68, "longest_run": "Our DFT code, revPBE+D3 single point (64 atoms, 16 k-points, spin-polarised): 42 s on 16 vCPUs (Intel Xeon)"}, {"method": "rVV10", "program": "VASP 6.6.1", "values": {"volume": 12.37, "a": 5.165, "b": 10.278, "c": 14.915}, "minus_measured": {"volume": 0.26, "a": 0.042, "b": 0.071, "c": 0.092}, "volume_above_measured_percent": 2.1}, {"method": "vdW-DF-cx", "program": "VASP 6.6.1", "values": {"volume": 12.02, "a": 5.102, "b": 10.158, "c": 14.848}, "minus_measured": {"volume": -0.09, "a": -0.021, "b": -0.049, "c": 0.025}, "volume_above_measured_percent": -0.7}, {"method": "vdW-DF2", "program": "VASP 6.6.1", "values": {"volume": 12.7, "a": 5.224, "b": 10.392, "c": 14.973}, "minus_measured": {"volume": 0.59, "a": 0.101, "b": 0.185, "c": 0.15}, "volume_above_measured_percent": 4.9}, {"method": "vdW-DF3-opt2", "program": "VASP 6.6.1", "values": {"volume": 12.05, "a": 5.107, "b": 10.168, "c": 14.846}, "minus_measured": {"volume": -0.06, "a": -0.016, "b": -0.039, "c": 0.023}, "volume_above_measured_percent": -0.5}], "meta-GGAs": [{"method": "LAK", "program": "VASP 6.6.1", "values": {"volume": 12.18, "a": 5.146, "b": 10.237, "c": 14.794}, "minus_measured": {"volume": 0.07, "a": 0.023, "b": 0.03, "c": -0.029}, "volume_above_measured_percent": 0.5}, {"method": "MS2", "program": "VASP 6.6.1", "values": {"volume": 12.03, "a": 5.108, "b": 10.172, "c": 14.817}, "minus_measured": {"volume": -0.08, "a": -0.015, "b": -0.035, "c": -0.006}, "volume_above_measured_percent": -0.7}, {"method": "OFR2", "program": "VASP 6.6.1", "values": {"volume": 12.01, "a": 5.106, "b": 10.159, "c": 14.824}, "minus_measured": {"volume": -0.1, "a": -0.017, "b": -0.048, "c": 0.001}, "volume_above_measured_percent": -0.8}, {"method": "revTPSS", "program": "VASP 6.6.1", "values": {"volume": 12.11, "a": 5.11, "b": 10.183, "c": 14.9}, "minus_measured": {"volume": 0.0, "a": -0.013, "b": -0.024, "c": 0.077}, "volume_above_measured_percent": 0.0}, {"method": "r²SCAN", "program": "our DFT code", "values": {"volume": 12.06, "a": 5.121, "b": 10.196, "c": 14.788}, "minus_measured": {"volume": -0.05, "a": -0.002, "b": -0.011, "c": -0.035}, "volume_above_measured_percent": -0.4, "vCPU_hours": 0.42, "H100_GPU_hours": 0.00088, "longest_run": "Our DFT code, r²SCAN single point (64 atoms, 16 k-points, spin-polarised): 80 s on 4 vCPUs (Intel Xeon 6975P-C)"}, {"method": "r²SCAN", "program": "VASP 6.6.1", "values": {"volume": 12.04, "a": 5.116, "b": 10.188, "c": 14.787}, "minus_measured": {"volume": -0.07, "a": -0.007, "b": -0.019, "c": -0.036}, "volume_above_measured_percent": -0.6}, {"method": "r²SCAN", "program": "ABINIT 10.8.3", "values": {"volume": 12.03, "a": 5.116, "b": 10.186, "c": 14.775}, "minus_measured": {"volume": -0.08, "a": -0.007, "b": -0.021, "c": -0.048}, "volume_above_measured_percent": -0.7}, {"method": "r²SCAN+D3", "program": "our DFT code", "values": {"volume": 11.9, "a": 5.089, "b": 10.138, "c": 14.763}, "minus_measured": {"volume": -0.21, "a": -0.034, "b": -0.069, "c": -0.06}, "volume_above_measured_percent": -1.7, "vCPU_hours": 1.0, "longest_run": "Our DFT code, r²SCAN+D3 single point with band energies (64 atoms, 16 k-points, bands at 36 k-points): 94 s on 16 vCPUs (AMD EPYC)"}, {"method": "r²SCAN+D4", "program": "our DFT code", "values": {"volume": 11.96, "a": 5.102, "b": 10.16, "c": 14.765}, "minus_measured": {"volume": -0.15, "a": -0.021, "b": -0.047, "c": -0.058}, "volume_above_measured_percent": -1.3, "vCPU_hours": 0.58, "longest_run": "Our DFT code, r²SCAN+D4 single point (64 atoms, 60 k-points): 29 s on 16 vCPUs (AMD EPYC)"}, {"method": "r²SCAN+rVV10", "program": "our DFT code", "values": {"volume": 11.97, "a": 5.101, "b": 10.159, "c": 14.79}, "minus_measured": {"volume": -0.14, "a": -0.022, "b": -0.048, "c": -0.033}, "volume_above_measured_percent": -1.1, "vCPU_hours": 0.55, "longest_run": "Our DFT code, r²SCAN+rVV10 single point with band energies (64 atoms, 16 k-points, bands at 36 k-points): 36 s on 16 vCPUs (AMD EPYC)"}, {"method": "r²SCAN-L", "program": "VASP 6.6.1", "values": {"volume": 12.01, "a": 5.11, "b": 10.172, "c": 14.788}, "minus_measured": {"volume": -0.1, "a": -0.013, "b": -0.035, "c": -0.035}, "volume_above_measured_percent": -0.8}, {"method": "SCAN", "program": "VASP 6.6.1", "values": {"volume": 11.99, "a": 5.11, "b": 10.175, "c": 14.764}, "minus_measured": {"volume": -0.12, "a": -0.013, "b": -0.032, "c": -0.059}, "volume_above_measured_percent": -1.0}], "hybrid functionals": [{"method": "B3LYP", "program": "our DFT code", "values": {"volume": 12.32, "a": 5.18, "b": 10.299, "c": 14.782}, "minus_measured": {"volume": 0.21, "a": 0.057, "b": 0.092, "c": -0.041}, "volume_above_measured_percent": 1.7, "vCPU_hours": 1.2, "H100_GPU_hours": 0.00088, "longest_run": "Our DFT code, B3LYP relaxation (64 atoms, 6 k-points, 5 steps): 81 s on 16 vCPUs (AMD EPYC)"}, {"method": "HSE06", "program": "our DFT code", "values": {"volume": 12.06, "a": 5.127, "b": 10.201, "c": 14.757}, "minus_measured": {"volume": -0.05, "a": 0.004, "b": -0.006, "c": -0.066}, "volume_above_measured_percent": -0.4, "vCPU_hours": 1.5, "H100_GPU_hours": 0.00088, "longest_run": "Our DFT code, r²SCAN single point with band energies (64 atoms, 16 k-points, bands at 36 k-points): 88 s on 4 vCPUs (AMD EPYC 9R45)"}, {"method": "HSE06", "program": "VASP 6.6.1", "values": {"volume": 12.02, "a": 5.112, "b": 10.18, "c": 14.782}, "minus_measured": {"volume": -0.09, "a": -0.011, "b": -0.027, "c": -0.041}, "volume_above_measured_percent": -0.8}, {"method": "HSE06+D3", "program": "our DFT code", "values": {"volume": 11.65, "a": 5.047, "b": 10.052, "c": 14.7}, "minus_measured": {"volume": -0.46, "a": -0.076, "b": -0.155, "c": -0.123}, "volume_above_measured_percent": -3.8, "vCPU_hours": 1.8, "longest_run": "Our DFT code, HSE06+D3 relaxation (64 atoms, 6 k-points, 6 steps): 2.1 min on 16 vCPUs (AMD EPYC)"}, {"method": "HSEsol", "program": "our DFT code", "values": {"volume": 11.83, "a": 5.087, "b": 10.124, "c": 14.704}, "minus_measured": {"volume": -0.28, "a": -0.036, "b": -0.083, "c": -0.119}, "volume_above_measured_percent": -2.3, "vCPU_hours": 6.6, "H100_GPU_hours": 0.00088, "longest_run": "Our DFT code, HSEsol relaxation (64 atoms, 6 k-points, 5 steps): 19 min on 16 vCPUs (AMD EPYC)"}, {"method": "PBE0", "program": "our DFT code", "values": {"volume": 12.05, "a": 5.125, "b": 10.198, "c": 14.757}, "minus_measured": {"volume": -0.06, "a": 0.002, "b": -0.009, "c": -0.066}, "volume_above_measured_percent": -0.5, "vCPU_hours": 1.4, "H100_GPU_hours": 0.00088, "longest_run": "Our DFT code, PBE0 relaxation (64 atoms, 6 k-points, 4 steps): 1.8 min on 16 vCPUs (AMD EPYC)"}, {"method": "r²SCAN0", "program": "our DFT code", "values": {"volume": 11.92, "a": 5.101, "b": 10.155, "c": 14.725}, "minus_measured": {"volume": -0.19, "a": -0.022, "b": -0.052, "c": -0.098}, "volume_above_measured_percent": -1.6, "vCPU_hours": 1.9, "H100_GPU_hours": 0.00088, "longest_run": "Our DFT code, r²SCAN0 relaxation (64 atoms, 6 k-points, 5 steps): 3.3 min on 16 vCPUs (Intel Xeon)"}, {"method": "r²SCANh", "program": "our DFT code", "values": {"volume": 12.0, "a": 5.112, "b": 10.178, "c": 14.762}, "minus_measured": {"volume": -0.11, "a": -0.011, "b": -0.029, "c": -0.061}, "volume_above_measured_percent": -0.9, "vCPU_hours": 1.6, "H100_GPU_hours": 0.00088, "longest_run": "Our DFT code, r²SCANh relaxation (64 atoms, 6 k-points, 4 steps): 1.9 min on 16 vCPUs (Intel Xeon)"}]}}